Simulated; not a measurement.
{"formula": "Sc3In", "space_group": "P6_3/mmc", "property": "magnetic order and moments", "units": {"net spin moment": "μB per formula unit"}, "notes": ["A real order can be non-collinear, or repeat over a longer distance than any of the few arrangements that are calculated.", "A measured moment includes the orbital part, which a calculation without spin–orbit coupling leaves out.", "The measured volume is a single paper's, mostly at room temperature, and other papers' can differ from it by 1 or 2%.", "A hybrid's magnetic order is among a few collinear orders from r²SCAN's search.", "A ground state's net spin moment is of the spins alone.", "A ground state's magnetic order is among collinear orders.", "The starting structure is a measured one from the Crystallography Open Database, with 8 atoms in the primitive cell.", "Each ground state has the lowest of a few collinear magnetic orders, which needn't be the real crystal's.", "A method without structure_from relaxed the crystal itself. Its time sums all of its runs on this crystal, with any search of magnetic orders. A method with structure_from starts from that ground state, whose runs its time leaves out, and so does one with relaxed_again_from, which then relaxes the crystal by its own method. Runs on elements and free atoms, which many crystals share, are mostly left out too. Machines differ, so like runs' times can differ severalfold. K-points are counted before symmetry."], "measured": [{"quantity": "magnetic order", "value": "ferromagnetic", "source": "quoted by Aguayo and Singh, arXiv:cond-mat/0205103, 2002"}, {"quantity": "net moment", "value": 0.135, "conditions": "extrapolated to 0 K, by magnetisation measurements", "source": "Takeuchi et al., Memoirs of the Faculty of Science, Shimane University, 1983"}], "calculated": {"the local density approximation": [{"method": "LDA", "program": "our DFT code", "qualified_as": {"magnetic order": "undecided"}, "values": {"magnetic order": "ferromagnetic", "net spin moment": 0.85}, "minus_measured": {"net spin moment": 0.71}, "volume_above_measured_percent": -7.6, "vCPU_hours": 0.42, "longest_run": "Our DFT code, LDA single point (8 atoms, 252 k-points, spin-polarised, light settings): 43 s on 4 vCPUs (AMD EPYC)"}], "GGAs": [{"method": "AM05", "program": "VASP 6.6.1", "values": {"magnetic order": "ferromagnetic", "net spin moment": 1.11}, "minus_measured": {"net spin moment": 0.98}, "volume_above_measured_percent": -3.0}, {"method": "BLYP", "program": "our DFT code", "qualified_as": {"magnetic order": "undecided"}, "values": {"magnetic order": "ferromagnetic", "net spin moment": 1.22}, "minus_measured": {"net spin moment": 1.08}, "volume_above_measured_percent": 3.3, "vCPU_hours": 0.44, "longest_run": "Our DFT code, BLYP single point (8 atoms, 252 k-points, spin-polarised, light settings): 41 s on 4 vCPUs (AMD EPYC)"}, {"method": "PBE", "program": "our DFT code", "values": {"magnetic order": "ferromagnetic", "net spin moment": 1.43}, "minus_measured": {"net spin moment": 1.29}, "volume_above_measured_percent": 0.7, "vCPU_hours": 0.53, "longest_run": "Our DFT code, PBE single point with band energies (8 atoms, 640 k-points, bands at 116 k-points, spin-polarised): 46 s on 16 vCPUs (Intel Xeon)"}, {"method": "PBEsol", "program": "our DFT code", "values": {"magnetic order": "ferromagnetic", "net spin moment": 1.34}, "minus_measured": {"net spin moment": 1.21}, "volume_above_measured_percent": -3.5, "vCPU_hours": 0.7, "longest_run": "Our DFT code, PBEsol single point (16 atoms, 384 k-points, spin-polarised): 54 s on 16 vCPUs (Intel Xeon)"}, {"method": "revPBE", "program": "our DFT code", "values": {"magnetic order": "ferromagnetic", "net spin moment": 1.53}, "minus_measured": {"net spin moment": 1.4}, "volume_above_measured_percent": 3.3, "vCPU_hours": 0.56, "longest_run": "Our DFT code, revPBE single point (16 atoms, 320 k-points, spin-polarised): 32 s on 16 vCPUs (Intel Xeon)"}, {"method": "RPBE", "program": "our DFT code", "values": {"magnetic order": "ferromagnetic", "net spin moment": 1.56}, "minus_measured": {"net spin moment": 1.43}, "volume_above_measured_percent": 4.3, "vCPU_hours": 0.63, "longest_run": "Our DFT code, RPBE relaxation (16 atoms, 320 k-points, spin-polarised, 4 steps): 55 s on 16 vCPUs (Intel Xeon)"}], "GGAs with dispersion forces": [{"method": "BEEF-vdW", "program": "VASP 6.6.1", "values": {"magnetic order": "ferromagnetic", "net spin moment": 1.67}, "minus_measured": {"net spin moment": 1.53}, "volume_above_measured_percent": 1.1}, {"method": "optB86b-vdW", "program": "VASP 6.6.1", "qualified_as": {"magnetic order": "undecided"}, "values": {"magnetic order": "ferromagnetic", "net spin moment": 1.39}, "minus_measured": {"net spin moment": 1.25}, "volume_above_measured_percent": -2.4}, {"method": "optB88-vdW", "program": "VASP 6.6.1", "qualified_as": {"magnetic order": "undecided"}, "values": {"magnetic order": "ferromagnetic", "net spin moment": 1.42}, "minus_measured": {"net spin moment": 1.28}, "volume_above_measured_percent": -1.7}, {"method": "PBE+D3", "program": "our DFT code", "values": {"magnetic order": "ferromagnetic", "net spin moment": 1.44}, "minus_measured": {"net spin moment": 1.3}, "volume_above_measured_percent": -3.8, "vCPU_hours": 0.83, "longest_run": "Our DFT code, PBE+D3 relaxation (16 atoms, 384 k-points, spin-polarised, 4 steps): 53 s on 16 vCPUs (AMD EPYC)"}, {"method": "rev-vdW-DF2", "program": "VASP 6.6.1", "qualified_as": {"magnetic order": "undecided"}, "values": {"magnetic order": "ferromagnetic", "net spin moment": 1.35}, "minus_measured": {"net spin moment": 1.22}, "volume_above_measured_percent": -2.3}, {"method": "revPBE+D3", "program": "our DFT code", "values": {"magnetic order": "ferromagnetic", "net spin moment": 1.53}, "minus_measured": {"net spin moment": 1.4}, "volume_above_measured_percent": -5.1, "vCPU_hours": 0.59, "longest_run": "Our DFT code, revPBE+D3 relaxation (16 atoms, 384 k-points, spin-polarised, 4 steps): 29 s on 16 vCPUs (AMD EPYC)"}, {"method": "rVV10", "program": "VASP 6.6.1", "qualified_as": {"magnetic order": "undecided"}, "values": {"magnetic order": "ferromagnetic", "net spin moment": 1.32}, "minus_measured": {"net spin moment": 1.19}, "volume_above_measured_percent": 0.4}, {"method": "vdW-DF-cx", "program": "VASP 6.6.1", "values": {"magnetic order": "ferromagnetic", "net spin moment": 1.41}, "minus_measured": {"net spin moment": 1.27}, "volume_above_measured_percent": -3.2}, {"method": "vdW-DF2", "program": "VASP 6.6.1", "qualified_as": {"magnetic order": "undecided"}, "values": {"magnetic order": "ferromagnetic", "net spin moment": 1.29}, "minus_measured": {"net spin moment": 1.16}, "volume_above_measured_percent": 4.2}, {"method": "vdW-DF3-opt2", "program": "VASP 6.6.1", "qualified_as": {"magnetic order": "undecided"}, "values": {"magnetic order": "ferromagnetic", "net spin moment": 1.33}, "minus_measured": {"net spin moment": 1.2}, "volume_above_measured_percent": -2.7}], "meta-GGAs": [{"method": "LAK", "program": "VASP 6.6.1", "values": {"magnetic order": "ferromagnetic", "net spin moment": 1.85}, "minus_measured": {"net spin moment": 1.72}, "volume_above_measured_percent": 4.2}, {"method": "MS2", "program": "VASP 6.6.1", "notes": ["In our tests on magnetic metals, MS2's runs in VASP on one structure settled in states up to 0.17 eV per atom apart."], "values": {"magnetic order": "ferromagnetic", "net spin moment": 1.6}, "minus_measured": {"net spin moment": 1.47}, "volume_above_measured_percent": -0.7}, {"method": "revTPSS", "program": "VASP 6.6.1", "qualified_as": {"magnetic order": "undecided"}, "values": {"magnetic order": "ferromagnetic", "net spin moment": 1.39}, "minus_measured": {"net spin moment": 1.25}, "volume_above_measured_percent": -2.2}, {"method": "r²SCAN", "program": "our DFT code", "values": {"magnetic order": "ferromagnetic", "net spin moment": 1.88}, "minus_measured": {"net spin moment": 1.74}, "volume_above_measured_percent": 0.0, "vCPU_hours": 1.1, "longest_run": "Our DFT code, r²SCAN single point (8 atoms, 252 k-points, spin-polarised, light settings): 50 s on 4 vCPUs (AMD EPYC)"}, {"method": "r²SCAN", "program": "VASP 6.6.1", "values": {"magnetic order": "ferromagnetic", "net spin moment": 1.87}, "minus_measured": {"net spin moment": 1.74}, "volume_above_measured_percent": 0.1}, {"method": "r²SCAN+D3", "program": "our DFT code", "values": {"magnetic order": "ferromagnetic", "net spin moment": 1.88}, "minus_measured": {"net spin moment": 1.74}, "volume_above_measured_percent": -2.0, "vCPU_hours": 1.2, "longest_run": "Our DFT code, r²SCAN+D3 single point (16 atoms, 320 k-points, spin-polarised): 54 s on 16 vCPUs (Intel Xeon)"}, {"method": "r²SCAN+D4", "program": "our DFT code", "values": {"magnetic order": "ferromagnetic", "net spin moment": 1.88}, "minus_measured": {"net spin moment": 1.74}, "volume_above_measured_percent": -1.0, "vCPU_hours": 1.3, "longest_run": "Our DFT code, r²SCAN+D4 single point (8 atoms, 252 k-points, spin-polarised, light settings): 69 s on 4 vCPUs (AMD EPYC)"}, {"method": "r²SCAN+rVV10", "program": "our DFT code", "values": {"magnetic order": "ferromagnetic", "net spin moment": 1.88}, "minus_measured": {"net spin moment": 1.74}, "volume_above_measured_percent": -1.0, "vCPU_hours": 0.98, "longest_run": "Our DFT code, r²SCAN+rVV10 single point (16 atoms, 320 k-points, spin-polarised): 63 s on 16 vCPUs (Intel Xeon)"}, {"method": "SCAN", "program": "VASP 6.6.1", "values": {"magnetic order": "ferromagnetic", "net spin moment": 1.73}, "minus_measured": {"net spin moment": 1.59}, "volume_above_measured_percent": -1.0}], "hybrid functionals": [{"method": "B3LYP", "program": "our DFT code", "qualified_as": {"magnetic order": "undecided"}, "notes": ["In a magnetic alloy or element, B3LYP has several states of the d orbitals, and one of lower symmetry may lie below this one. In our tests in HSE06 one did in four of eight such metals, by 0.04 to 0.21 eV per atom. Opposed spins can themselves lower the symmetry and reach such a state, so the difference between the two orders may be off by as much."], "values": {"magnetic order": "ferromagnetic", "net spin moment": 1.51}, "minus_measured": {"net spin moment": 1.38}, "volume_above_measured_percent": 1.6, "vCPU_hours": 17, "longest_run": "Our DFT code, B3LYP relaxation (16 atoms, 40 k-points, spin-polarised, 4 steps): 34 min on 16 vCPUs (AMD EPYC)"}, {"method": "HSE06", "program": "our DFT code", "qualified_as": {"magnetic order": "undecided"}, "notes": ["In a magnetic alloy or element, HSE06 has several states of the d orbitals, and one of lower symmetry may lie below this one. In our tests in HSE06 one did in four of eight such metals, by 0.04 to 0.21 eV per atom. Opposed spins can themselves lower the symmetry and reach such a state, so the difference between the two orders may be off by as much."], "values": {"magnetic order": "ferromagnetic", "net spin moment": 1.83}, "minus_measured": {"net spin moment": 1.7}, "volume_above_measured_percent": 0.4, "vCPU_hours": 8.6, "longest_run": "Our DFT code, HSE06 relaxation (16 atoms, 40 k-points, spin-polarised, 4 steps): 16 min on 16 vCPUs (AMD EPYC)"}, {"method": "HSE06+D3", "program": "our DFT code", "qualified_as": {"magnetic order": "undecided"}, "notes": ["In a magnetic alloy or element, HSE06+D3 has several states of the d orbitals, and one of lower symmetry may lie below this one. In our tests in HSE06 one did in four of eight such metals, by 0.04 to 0.21 eV per atom. Opposed spins can themselves lower the symmetry and reach such a state, so the difference between the two orders may be off by as much."], "values": {"magnetic order": "ferromagnetic", "net spin moment": 1.83}, "minus_measured": {"net spin moment": 1.7}, "volume_above_measured_percent": -5.6, "vCPU_hours": 19, "longest_run": "Our DFT code, HSE06+D3 relaxation (16 atoms, 40 k-points, spin-polarised, 5 steps): 36 min on 16 vCPUs (Intel Xeon)"}, {"method": "HSEsol", "program": "our DFT code", "qualified_as": {"magnetic order": "undecided"}, "notes": ["In a magnetic alloy or element, HSEsol has several states of the d orbitals, and one of lower symmetry may lie below this one. In our tests in HSE06 one did in four of eight such metals, by 0.04 to 0.21 eV per atom. Opposed spins can themselves lower the symmetry and reach such a state, so the difference between the two orders may be off by as much."], "values": {"magnetic order": "ferromagnetic", "net spin moment": 1.7}, "minus_measured": {"net spin moment": 1.56}, "volume_above_measured_percent": -2.6, "vCPU_hours": 15, "longest_run": "Our DFT code, HSEsol relaxation (16 atoms, 40 k-points, spin-polarised, 4 steps): 32 min on 16 vCPUs (Intel Xeon)"}, {"method": "PBE0", "program": "our DFT code", "qualified_as": {"magnetic order": "undecided"}, "notes": ["In a magnetic alloy or element, PBE0 has several states of the d orbitals, and one of lower symmetry may lie below this one. In our tests in HSE06 one did in four of eight such metals, by 0.04 to 0.21 eV per atom. Opposed spins can themselves lower the symmetry and reach such a state, so the difference between the two orders may be off by as much."], "values": {"magnetic order": "ferromagnetic", "net spin moment": 1.51}, "minus_measured": {"net spin moment": 1.38}, "volume_above_measured_percent": 0.0, "vCPU_hours": 29, "longest_run": "Our DFT code, PBE0 relaxation (16 atoms, 40 k-points, spin-polarised, 4 steps): 76 min on 16 vCPUs (Intel Xeon)"}, {"method": "r²SCAN0", "program": "our DFT code", "qualified_as": {"magnetic order": "undecided"}, "notes": ["In a magnetic alloy or element, r²SCAN0 has several states of the d orbitals, and one of lower symmetry may lie below this one. In our tests in HSE06 one did in four of eight such metals, by 0.04 to 0.21 eV per atom. Opposed spins can themselves lower the symmetry and reach such a state, so the difference between the two orders may be off by as much."], "values": {"magnetic order": "ferromagnetic", "net spin moment": 1.94}, "minus_measured": {"net spin moment": 1.8}, "volume_above_measured_percent": -0.2, "vCPU_hours": 25, "longest_run": "Our DFT code, r²SCAN0 relaxation (16 atoms, 40 k-points, spin-polarised, 4 steps): 64 min on 16 vCPUs (AMD EPYC)"}, {"method": "r²SCANh", "program": "our DFT code", "qualified_as": {"magnetic order": "undecided"}, "notes": ["In a magnetic alloy or element, r²SCANh has several states of the d orbitals, and one of lower symmetry may lie below this one. In our tests in HSE06 one did in four of eight such metals, by 0.04 to 0.21 eV per atom. Opposed spins can themselves lower the symmetry and reach such a state, so the difference between the two orders may be off by as much."], "values": {"magnetic order": "ferromagnetic", "net spin moment": 1.95}, "minus_measured": {"net spin moment": 1.81}, "volume_above_measured_percent": -0.1, "vCPU_hours": 12, "longest_run": "Our DFT code, r²SCANh relaxation (16 atoms, 40 k-points, spin-polarised, 4 steps): 24 min on 16 vCPUs (AMD EPYC)"}]}, "without_a_value": [{"methods": ["OFR2 in VASP"], "why": "Our set-up doesn't run it."}]}